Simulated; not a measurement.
{"formula": "K", "space_group": "Im-3m", "property": "formation and cohesive energy", "units": {"cohesive energy": "eV per atom"}, "notes": ["A measured cohesive energy includes spin–orbit coupling, which usually lowers it, and which matters only with heavier elements. Zero-point motion, which a calculated one leaves out, lowers it too, unless that has been taken out.", "The measured volume is a single paper's, mostly at room temperature, and other papers' can differ from it by 1 or 2%.", "The starting structure is a measured one from the Crystallography Open Database, with 1 atom in the primitive cell.", "A method without structure_from relaxed the crystal itself. Its time sums all of its runs on this crystal, with any search of magnetic orders. A method with structure_from starts from that ground state, whose runs its time leaves out, and so does one with relaxed_again_from, which then relaxes the crystal by its own method. Runs on elements and free atoms, which many crystals share, are mostly left out too. Machines differ, so like runs' times can differ severalfold. K-points are counted before symmetry."], "measured": [{"quantity": "cohesive energy", "value": 0.94, "conditions": "with the zero-point energy taken out", "source": "quoted by Jana and Śmiga, arXiv:2611.38481, 2026"}], "calculated": {"meta-GGAs": [{"method": "r²SCAN", "program": "our DFT code", "values": {"cohesive energy": 0.85}, "minus_measured": {"cohesive energy": -0.09}, "volume_above_measured_percent": 5.8, "vCPU_hours": 0.023, "longest_run": "Our DFT code, r²SCAN relaxation (1 atom, 11×11×11 k-mesh, spin-polarised, 5 steps): 5 s on 4 vCPUs (AMD EPYC)"}, {"method": "r²SCAN", "program": "VASP 6.6.1", "values": {"cohesive energy": 0.85}, "minus_measured": {"cohesive energy": -0.09}, "volume_above_measured_percent": 5.8}, {"method": "r²SCAN+rVV10", "program": "our DFT code", "values": {"cohesive energy": 0.92}, "minus_measured": {"cohesive energy": -0.02}, "volume_above_measured_percent": 3.4, "vCPU_hours": 0.02, "longest_run": "Our DFT code, r²SCAN+rVV10 relaxation (1 atom, 11×11×11 k-mesh, spin-polarised, 2 steps): 4 s on 4 vCPUs (AMD EPYC)"}]}}